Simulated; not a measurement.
{"formula": "Nd3Ni13B2", "space_group": "P6/mmm", "property": "cell", "units": {"volume": "Å³ per atom", "a": "Å", "c": "Å"}, "notes": ["The measured volume is a single paper's, mostly at room temperature, and other papers' can differ from it by 1 or 2%.", "A calculated cell leaves out zero-point and thermal expansion, unless its method names them.", "The starting structure is a measured one from the Crystallography Open Database, with 18 atoms in the primitive cell.", "Our PAW files hold the 4f electrons of Nd in the core, as those of a trivalent ion, so its 4f moments and levels are left out unless a method treats that shell by name.", "Each ground state has the lowest of a few collinear magnetic orders, which needn't be the real crystal's.", "A method without structure_from relaxed the crystal itself. Its time sums all of its runs on this crystal, with any search of magnetic orders. A method with structure_from starts from that ground state, whose runs its time leaves out, and so does one with relaxed_again_from, which then relaxes the crystal by its own method. Runs on elements and free atoms, which many crystals share, are mostly left out too. Machines differ, so like runs' times can differ severalfold. K-points are counted before symmetry."], "measured": [{"quantity": "volume", "value": 13.14, "conditions": "at an unlisted temperature", "source": "Dopovidi Akademii Nauk Ukrains'koi RSR, Seriya A: Fiziko-Matematichni Ta Tekhnichni Nauki 43, 87, 1981; COD 1510785"}, {"quantity": "a", "value": 5.005, "conditions": "at an unlisted temperature", "source": "Dopovidi Akademii Nauk Ukrains'koi RSR, Seriya A: Fiziko-Matematichni Ta Tekhnichni Nauki 43, 87, 1981; COD 1510785"}, {"quantity": "c", "value": 10.904, "conditions": "at an unlisted temperature", "source": "Dopovidi Akademii Nauk Ukrains'koi RSR, Seriya A: Fiziko-Matematichni Ta Tekhnichni Nauki 43, 87, 1981; COD 1510785"}], "calculated": {"the local density approximation": [{"method": "LDA", "program": "our DFT code", "values": {"volume": 12.36, "a": 4.905, "c": 10.68}, "minus_measured": {"volume": -0.78, "a": -0.1, "c": -0.224}, "volume_above_measured_percent": -5.9, "magnetic_order": "ferromagnetic, undecided", "vCPU_hours": 3.5, "longest_run": "Our DFT code, LDA single point (36 atoms, 128 k-points, spin-polarised, light settings): 3.8 min on 16 vCPUs (Intel Xeon)"}], "GGAs": [{"method": "AM05", "program": "VASP 6.6.1", "values": {"volume": 12.73, "a": 4.95, "c": 10.801}, "minus_measured": {"volume": -0.41, "a": -0.055, "c": -0.103}, "volume_above_measured_percent": -3.1, "magnetic_order": "ferromagnetic, undecided"}, {"method": "BLYP", "program": "our DFT code", "values": {"volume": 14.04, "a": 5.126, "c": 11.103}, "minus_measured": {"volume": 0.9, "a": 0.121, "c": 0.199}, "volume_above_measured_percent": 6.8, "magnetic_order": "antiferromagnetic, undecided", "vCPU_hours": 3.3, "longest_run": "Our DFT code, BLYP single point with band energies (36 atoms, 300 k-points, bands at 66 k-points, spin-polarised): 2.9 min on 16 vCPUs (Intel Xeon)"}, {"method": "PBE", "program": "our DFT code", "values": {"volume": 13.37, "a": 5.039, "c": 10.946}, "minus_measured": {"volume": 0.23, "a": 0.034, "c": 0.042}, "volume_above_measured_percent": 1.7, "magnetic_order": "antiferromagnetic, undecided", "vCPU_hours": 6.0, "longest_run": "Our DFT code, PBE single point (36 atoms, 96 k-points, spin-polarised, light settings): 5.5 min on 16 vCPUs (Intel Xeon)"}, {"method": "PBEsol", "program": "our DFT code", "values": {"volume": 12.77, "a": 4.958, "c": 10.796}, "minus_measured": {"volume": -0.37, "a": -0.047, "c": -0.108}, "volume_above_measured_percent": -2.8, "magnetic_order": "antiferromagnetic, undecided", "vCPU_hours": 3.1, "longest_run": "Our DFT code, PBEsol single point (36 atoms, 96 k-points, spin-polarised, light settings): 4.3 min on 16 vCPUs (Intel Xeon)"}, {"method": "revPBE", "program": "our DFT code", "values": {"volume": 13.65, "a": 5.073, "c": 11.02}, "minus_measured": {"volume": 0.51, "a": 0.068, "c": 0.116}, "volume_above_measured_percent": 3.8, "magnetic_order": "antiferromagnetic, undecided", "vCPU_hours": 8.1, "longest_run": "Our DFT code, revPBE single point (36 atoms, 96 k-points, spin-polarised, light settings): 8.8 min on 16 vCPUs (Intel Xeon)"}, {"method": "RPBE", "program": "our DFT code", "values": {"volume": 13.76, "a": 5.087, "c": 11.048}, "minus_measured": {"volume": 0.62, "a": 0.082, "c": 0.144}, "volume_above_measured_percent": 4.7, "magnetic_order": "antiferromagnetic, undecided", "vCPU_hours": 9.9, "longest_run": "Our DFT code, RPBE single point (18 atoms, 196 k-points, spin-polarised, light settings): 7.2 min on 16 vCPUs (Intel Xeon)"}], "GGAs with dispersion forces": [{"method": "BEEF-vdW", "program": "VASP 6.6.1", "values": {"volume": 13.61, "a": 5.066, "c": 11.023}, "minus_measured": {"volume": 0.47, "a": 0.061, "c": 0.119}, "volume_above_measured_percent": 3.6, "magnetic_order": "ferromagnetic, undecided"}, {"method": "optB86b-vdW", "program": "VASP 6.6.1", "values": {"volume": 13.05, "a": 4.994, "c": 10.876}, "minus_measured": {"volume": -0.09, "a": -0.011, "c": -0.028}, "volume_above_measured_percent": -0.7, "magnetic_order": "ferromagnetic, undecided"}, {"method": "optB88-vdW", "program": "VASP 6.6.1", "values": {"volume": 13.3, "a": 5.029, "c": 10.934}, "minus_measured": {"volume": 0.16, "a": 0.024, "c": 0.03}, "volume_above_measured_percent": 1.2, "magnetic_order": "ferromagnetic, undecided"}, {"method": "PBE+D3", "program": "our DFT code", "values": {"volume": 12.92, "a": 4.978, "c": 10.835}, "minus_measured": {"volume": -0.22, "a": -0.027, "c": -0.069}, "volume_above_measured_percent": -1.7, "magnetic_order": "antiferromagnetic, undecided", "vCPU_hours": 3.1, "longest_run": "Our DFT code, PBE+D3 single point (36 atoms, 96 k-points, spin-polarised, light settings): 2.7 min on 16 vCPUs (AMD EPYC)"}, {"method": "rev-vdW-DF2", "program": "VASP 6.6.1", "values": {"volume": 13.09, "a": 4.999, "c": 10.886}, "minus_measured": {"volume": -0.05, "a": -0.006, "c": -0.018}, "volume_above_measured_percent": -0.4, "magnetic_order": "ferromagnetic, undecided"}, {"method": "revPBE+D3", "program": "our DFT code", "values": {"volume": 12.77, "a": 4.957, "c": 10.802}, "minus_measured": {"volume": -0.37, "a": -0.048, "c": -0.102}, "volume_above_measured_percent": -2.8, "magnetic_order": "antiferromagnetic, undecided", "vCPU_hours": 3.2, "longest_run": "Our DFT code, revPBE+D3 single point with band energies (36 atoms, 300 k-points, bands at 66 k-points, spin-polarised): 2.8 min on 16 vCPUs (Intel Xeon)"}, {"method": "rVV10", "program": "VASP 6.6.1", "values": {"volume": 13.58, "a": 5.066, "c": 10.995}, "minus_measured": {"volume": 0.44, "a": 0.061, "c": 0.091}, "volume_above_measured_percent": 3.3, "magnetic_order": "ferromagnetic, undecided"}, {"method": "vdW-DF-cx", "program": "VASP 6.6.1", "values": {"volume": 12.86, "a": 4.967, "c": 10.834}, "minus_measured": {"volume": -0.28, "a": -0.038, "c": -0.07}, "volume_above_measured_percent": -2.1, "magnetic_order": "ferromagnetic, undecided"}, {"method": "vdW-DF2", "program": "VASP 6.6.1", "values": {"volume": 14.43, "a": 5.173, "c": 11.21}, "minus_measured": {"volume": 1.29, "a": 0.168, "c": 0.306}, "volume_above_measured_percent": 9.8, "magnetic_order": "ferromagnetic, undecided"}, {"method": "vdW-DF3-opt2", "program": "VASP 6.6.1", "values": {"volume": 13.04, "a": 4.993, "c": 10.874}, "minus_measured": {"volume": -0.1, "a": -0.012, "c": -0.03}, "volume_above_measured_percent": -0.7, "magnetic_order": "ferromagnetic, undecided"}], "meta-GGAs": [{"method": "LAK", "program": "VASP 6.6.1", "values": {"volume": 13.88, "a": 5.135, "c": 10.938}, "minus_measured": {"volume": 0.74, "a": 0.13, "c": 0.034}, "volume_above_measured_percent": 5.6, "magnetic_order": "antiferromagnetic"}, {"method": "MS2", "program": "VASP 6.6.1", "notes": ["In our tests on magnetic metals, MS2's runs in VASP on one structure settled in states up to 0.17 eV per atom apart."], "values": {"volume": 12.75, "a": 4.963, "c": 10.761}, "minus_measured": {"volume": -0.39, "a": -0.042, "c": -0.143}, "volume_above_measured_percent": -3.0, "magnetic_order": "antiferromagnetic, undecided"}, {"method": "revTPSS", "program": "VASP 6.6.1", "values": {"volume": 12.72, "a": 4.951, "c": 10.786}, "minus_measured": {"volume": -0.42, "a": -0.054, "c": -0.118}, "volume_above_measured_percent": -3.2, "magnetic_order": "ferromagnetic, undecided"}, {"method": "r²SCAN", "program": "our DFT code", "values": {"volume": 13.0, "a": 4.995, "c": 10.829}, "minus_measured": {"volume": -0.14, "a": -0.01, "c": -0.075}, "volume_above_measured_percent": -1.1, "magnetic_order": "antiferromagnetic, undecided", "vCPU_hours": 7.6, "longest_run": "Our DFT code, r²SCAN single point (18 atoms, 196 k-points, spin-polarised, light settings): 10 min on 16 vCPUs (Intel Xeon)"}, {"method": "r²SCAN", "program": "VASP 6.6.1", "values": {"volume": 12.98, "a": 4.992, "c": 10.827}, "minus_measured": {"volume": -0.16, "a": -0.013, "c": -0.077}, "volume_above_measured_percent": -1.2, "magnetic_order": "antiferromagnetic, undecided"}, {"method": "r²SCAN+D3", "program": "our DFT code", "values": {"volume": 12.79, "a": 4.967, "c": 10.78}, "minus_measured": {"volume": -0.35, "a": -0.038, "c": -0.124}, "volume_above_measured_percent": -2.6, "magnetic_order": "antiferromagnetic, undecided", "vCPU_hours": 7.8, "longest_run": "Our DFT code, r²SCAN+D3 single point (18 atoms, 196 k-points, spin-polarised, light settings): 4.2 min on 16 vCPUs (Intel Xeon)"}, {"method": "r²SCAN+D4", "program": "our DFT code", "values": {"volume": 12.87, "a": 4.977, "c": 10.801}, "minus_measured": {"volume": -0.27, "a": -0.028, "c": -0.103}, "volume_above_measured_percent": -2.0, "magnetic_order": "antiferromagnetic, undecided", "vCPU_hours": 6.1, "longest_run": "Our DFT code, r²SCAN+D4 single point (36 atoms, 96 k-points, spin-polarised, light settings): 3.5 min on 16 vCPUs (Intel Xeon)"}, {"method": "r²SCAN+rVV10", "program": "our DFT code", "values": {"volume": 12.85, "a": 4.974, "c": 10.795}, "minus_measured": {"volume": -0.29, "a": -0.031, "c": -0.109}, "volume_above_measured_percent": -2.2, "magnetic_order": "antiferromagnetic, undecided", "vCPU_hours": 5.9, "longest_run": "Our DFT code, r²SCAN+rVV10 single point (18 atoms, 196 k-points, spin-polarised, light settings): 2.2 min on 16 vCPUs (AMD EPYC)"}], "hybrid functionals": [{"method": "B3LYP", "program": "our DFT code", "values": {"volume": 13.72, "a": 5.06, "c": 11.142}, "minus_measured": {"volume": 0.58, "a": 0.055, "c": 0.238}, "volume_above_measured_percent": 4.4, "magnetic_order": "ferromagnetic, undecided", "vCPU_hours": 67, "longest_run": "Our DFT code, B3LYP relaxation (36 atoms, 25 k-points, spin-polarised, 7 steps): 61 min on 32 vCPUs (AMD EPYC)"}, {"method": "HSE06", "program": "our DFT code", "values": {"volume": 13.23, "a": 4.994, "c": 11.025}, "minus_measured": {"volume": 0.09, "a": -0.011, "c": 0.121}, "volume_above_measured_percent": 0.6, "magnetic_order": "antiferromagnetic, undecided", "vCPU_hours": 43, "longest_run": "Our DFT code, HSE06 relaxation (36 atoms, 25 k-points, spin-polarised, 5 steps): 32 min on 32 vCPUs (AMD EPYC)"}, {"method": "HSE06+D3", "program": "our DFT code", "values": {"volume": 12.58, "a": 4.899, "c": 10.891}, "minus_measured": {"volume": -0.56, "a": -0.106, "c": -0.013}, "volume_above_measured_percent": -4.3, "magnetic_order": "antiferromagnetic, undecided", "vCPU_hours": 37, "longest_run": "Our DFT code, HSE06+D3 relaxation (36 atoms, 16 k-points, spin-polarised, 6 steps): 28 min on 32 vCPUs (Intel Xeon)"}, {"method": "HSEsol", "program": "our DFT code", "values": {"volume": 12.76, "a": 4.932, "c": 10.897}, "minus_measured": {"volume": -0.38, "a": -0.073, "c": -0.007}, "volume_above_measured_percent": -2.9, "magnetic_order": "antiferromagnetic, undecided", "vCPU_hours": 43, "longest_run": "Our DFT code, HSEsol relaxation (36 atoms, 25 k-points, spin-polarised, 8 steps): 33 min on 32 vCPUs (AMD EPYC)"}, {"method": "PBE0", "program": "our DFT code", "values": {"volume": 13.22, "a": 4.998, "c": 11.004}, "minus_measured": {"volume": 0.08, "a": -0.007, "c": 0.1}, "volume_above_measured_percent": 0.6, "magnetic_order": "ferrimagnetic, undecided", "vCPU_hours": 60, "longest_run": "Our DFT code, PBE0 relaxation (36 atoms, 25 k-points, spin-polarised, 7 steps): 38 min on 32 vCPUs (AMD EPYC)"}, {"method": "r²SCAN0", "program": "our DFT code", "values": {"volume": 13.44, "a": 5.106, "c": 10.717}, "minus_measured": {"volume": 0.3, "a": 0.101, "c": -0.187}, "volume_above_measured_percent": 2.3, "magnetic_order": "ferrimagnetic", "vCPU_hours": 90, "longest_run": "Our DFT code, r²SCAN0 relaxation (36 atoms, 25 k-points, spin-polarised, 7 steps): 56 min on 32 vCPUs (AMD EPYC)"}, {"method": "r²SCANh", "program": "our DFT code", "values": {"volume": 13.06, "a": 5.018, "c": 10.78}, "minus_measured": {"volume": -0.08, "a": 0.013, "c": -0.124}, "volume_above_measured_percent": -0.6, "magnetic_order": "antiferromagnetic, undecided", "vCPU_hours": 135, "longest_run": "Our DFT code, r²SCANh relaxation (36 atoms, 25 k-points, spin-polarised, 6 steps): 76 min on 32 vCPUs (AMD EPYC)"}]}, "without_a_value": [{"methods": ["SCAN in VASP"], "why": "Our set-up doesn't run it."}, {"methods": ["PBE+U in our DFT code"], "why": "Our set-up doesn't run it: PBE+U's Hubbard U and elements' energies were fitted to oxides, and don't hold in an alloy."}, {"methods": ["OFR2 in VASP"], "why": "Our set-up doesn't run it."}]}